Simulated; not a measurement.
{"formula": "PtGe", "space_group": "Pnma", "property": "formation and cohesive energy", "units": {"formation energy": "eV per atom", "cohesive energy": "eV per atom"}, "notes": ["A measured enthalpy of formation is usually for about 298 K, and from the elements in their standard states. It includes zero-point motion and the heat that the compound and its elements take up from 0 K, which a calculated formation energy leaves out.", "The measured volume is a single paper's, mostly at room temperature, and other papers' can differ from it by 1 or 2%.", "The starting structure is a measured one from the Crystallography Open Database, with 8 atoms in the primitive cell.", "A method without structure_from relaxed the crystal itself. Its time sums all of its runs on this crystal, with any search of magnetic orders. A method with structure_from starts from that ground state, whose runs its time leaves out, and so does one with relaxed_again_from, which then relaxes the crystal by its own method. Runs on elements and free atoms, which many crystals share, are mostly left out too. Machines differ, so like runs' times can differ severalfold. K-points are counted before symmetry."], "measured": [{"quantity": "enthalpy of formation", "value": -0.47, "conditions": "by direct synthesis calorimetry, taken here to be of the form with space group Pnma", "source": "quoted by Habanyama, thesis, 2004"}, {"quantity": "cohesive energy", "value": 5.33, "conditions": "as an enthalpy, which we made from the first enthalpy of formation above and the elements' measured enthalpies of atomisation at 298 K", "source": "for the elements, Li, A Compendium of Geochemistry, 2000, Table I-2, mostly from the NBS tables of 1982; Cox et al., CODATA Key Values for Thermodynamics, 1989", "remark": "Vibrations, and the free atoms' spin–orbit coupling, usually put such a value below the cohesive energy that is calculated without them, most of all with light or with heavy elements."}], "calculated": {"learned potentials": [{"method": "MACE-MPA-0 (a learned potential that was trained on PBE), at its own relaxed structure and not DFT's", "program": "UPET 0.3.1; MACE 0.3.16; ASE 3.30", "values": {"formation energy": -0.488}, "minus_measured": {"formation energy": -0.018}, "vCPU_hours": 0.33, "longest_run": "The learned potentials MACE-MPA-0, PET-MAD, PET-OMat and PET-OMATPES, relaxation in each (40 atoms): 37 s on 4 vCPUs (AMD EPYC)", "time_is_shared_with": ["PET-MAD", "PET-OMATPES", "PET-OMat"]}, {"method": "PET-MAD (a learned potential that was trained on r²SCAN), at its own relaxed structure and not DFT's", "program": "UPET 0.3.1; MACE 0.3.16; ASE 3.30", "values": {"formation energy": -0.461}, "minus_measured": {"formation energy": 0.009}, "vCPU_hours": 0.33, "longest_run": "The learned potentials MACE-MPA-0, PET-MAD, PET-OMat and PET-OMATPES, relaxation in each (40 atoms): 37 s on 4 vCPUs (AMD EPYC)", "time_is_shared_with": ["PET-OMATPES", "PET-OMat", "MACE-MPA-0"]}, {"method": "PET-OMat (a learned potential that was trained on PBE), at its own relaxed structure and not DFT's", "program": "UPET 0.3.1; MACE 0.3.16; ASE 3.30", "values": {"formation energy": -0.464}, "minus_measured": {"formation energy": 0.006}, "vCPU_hours": 0.33, "longest_run": "The learned potentials MACE-MPA-0, PET-MAD, PET-OMat and PET-OMATPES, relaxation in each (40 atoms): 37 s on 4 vCPUs (AMD EPYC)", "time_is_shared_with": ["PET-MAD", "PET-OMATPES", "MACE-MPA-0"]}, {"method": "PET-OMATPES (a learned potential that was trained on r²SCAN), at its own relaxed structure and not DFT's", "program": "UPET 0.3.1; MACE 0.3.16; ASE 3.30", "values": {"formation energy": -0.48}, "minus_measured": {"formation energy": -0.01}, "vCPU_hours": 0.33, "longest_run": "The learned potentials MACE-MPA-0, PET-MAD, PET-OMat and PET-OMATPES, relaxation in each (40 atoms): 37 s on 4 vCPUs (AMD EPYC)", "time_is_shared_with": ["PET-MAD", "PET-OMat", "MACE-MPA-0"]}], "the local density approximation": [{"method": "LDA", "program": "our DFT code", "notes": ["Its PAW files were made for PBE, and in tests two programs' LDA formation energies typically differed by 0.01 eV per atom, and by 0.02 in oxides."], "values": {"formation energy": -0.506}, "minus_measured": {"formation energy": -0.036}, "volume_above_measured_percent": -1.5, "vCPU_hours": 0.11, "longest_run": "Our DFT code, LDA single point with band energies (8 atoms, 350 k-points, bands at 310 k-points): 27 s on 4 vCPUs (Intel Xeon)"}], "GGAs": [{"method": "AM05", "program": "VASP 6.6.1", "values": {"formation energy": -0.502}, "minus_measured": {"formation energy": -0.032}, "volume_above_measured_percent": 0.0}, {"method": "BLYP", "program": "our DFT code", "values": {"formation energy": -0.385}, "minus_measured": {"formation energy": 0.085}, "volume_above_measured_percent": 13.2, "vCPU_hours": 0.17, "longest_run": "Our DFT code, BLYP relaxation (8 atoms, 300 k-points, 8 steps): 29 s on 4 vCPUs (Intel Xeon)"}, {"method": "PBE", "program": "VASP 6.6.1", "values": {"formation energy": -0.464}, "minus_measured": {"formation energy": 0.006}, "volume_above_measured_percent": 5.1}, {"method": "PBE", "program": "our DFT code", "values": {"formation energy": -0.467}, "minus_measured": {"formation energy": 0.003}, "volume_above_measured_percent": 5.0, "vCPU_hours": 0.23, "longest_run": "Our DFT code, PBE single point (8 atoms, 648 k-points): 23 s on 4 vCPUs (Intel Xeon)"}, {"method": "PBEsol", "program": "our DFT code", "values": {"formation energy": -0.506}, "minus_measured": {"formation energy": -0.036}, "volume_above_measured_percent": 0.6, "vCPU_hours": 0.098, "longest_run": "Our DFT code, PBEsol single point with band energies (8 atoms, 350 k-points, bands at 305 k-points): 23 s on 4 vCPUs (Intel Xeon)"}, {"method": "PBEsol", "program": "VASP 6.6.1", "values": {"formation energy": -0.504}, "minus_measured": {"formation energy": -0.034}, "volume_above_measured_percent": 0.7}, {"method": "revPBE", "program": "our DFT code", "values": {"formation energy": -0.456}, "minus_measured": {"formation energy": 0.014}, "volume_above_measured_percent": 6.4, "vCPU_hours": 0.17, "longest_run": "Our DFT code, revPBE relaxation (8 atoms, 300 k-points, 6 steps): 24 s on 4 vCPUs (Intel Xeon)"}, {"method": "RPBE", "program": "our DFT code", "values": {"formation energy": -0.451}, "minus_measured": {"formation energy": 0.019}, "volume_above_measured_percent": 7.1, "vCPU_hours": 0.15, "longest_run": "Our DFT code, RPBE relaxation (8 atoms, 300 k-points, 6 steps): 24 s on 4 vCPUs (Intel Xeon)"}], "GGAs with dispersion forces": [{"method": "BEEF-vdW", "program": "VASP 6.6.1", "values": {"formation energy": -0.414}, "minus_measured": {"formation energy": 0.056}, "volume_above_measured_percent": 7.1, "notes_on_the_results": {"notes": ["Its formation energy is from fcc Pt (space group Fm-3m, ferromagnetic in BEEF-vdW, unlike the real metal) and Ge (space group Fd-3m)."]}}, {"method": "optB86b-vdW", "program": "VASP 6.6.1", "values": {"formation energy": -0.463}, "minus_measured": {"formation energy": 0.007}, "volume_above_measured_percent": 2.9}, {"method": "optB88-vdW", "program": "VASP 6.6.1", "values": {"formation energy": -0.436}, "minus_measured": {"formation energy": 0.034}, "volume_above_measured_percent": 5.7}, {"method": "PBE+D3", "program": "our DFT code", "values": {"formation energy": -0.489}, "minus_measured": {"formation energy": -0.019}, "volume_above_measured_percent": 1.3, "vCPU_hours": 0.12, "longest_run": "Our DFT code, PBE+D3 single point with band energies (8 atoms, 350 k-points, bands at 271 k-points): 20 s on 4 vCPUs (Intel Xeon)"}, {"method": "rev-vdW-DF2", "program": "VASP 6.6.1", "values": {"formation energy": -0.452}, "minus_measured": {"formation energy": 0.018}, "volume_above_measured_percent": 3.4}, {"method": "revPBE+D3", "program": "our DFT code", "values": {"formation energy": -0.5}, "minus_measured": {"formation energy": -0.03}, "volume_above_measured_percent": -0.6, "vCPU_hours": 0.089, "longest_run": "Our DFT code, revPBE+D3 single point with band energies (8 atoms, 350 k-points, bands at 310 k-points): 26 s on 4 vCPUs (Intel Xeon)"}, {"method": "rVV10", "program": "VASP 6.6.1", "values": {"formation energy": -0.407}, "minus_measured": {"formation energy": 0.063}, "volume_above_measured_percent": 9.2}, {"method": "vdW-DF-cx", "program": "VASP 6.6.1", "values": {"formation energy": -0.481}, "minus_measured": {"formation energy": -0.011}, "volume_above_measured_percent": 1.2}, {"method": "vdW-DF2", "program": "VASP 6.6.1", "values": {"formation energy": -0.335}, "minus_measured": {"formation energy": 0.135}, "volume_above_measured_percent": 19.6}, {"method": "vdW-DF3-opt2", "program": "VASP 6.6.1", "values": {"formation energy": -0.453}, "minus_measured": {"formation energy": 0.017}, "volume_above_measured_percent": 3.1}, {"method": "BEEF-vdW, with its ensemble's spread", "program": "VASP 6.6.1", "relaxed_again_from": "r²SCAN", "uncertainty_of_the_calculation": {"formation energy": 0.11}, "values": {"formation energy": -0.414}, "minus_measured": {"formation energy": 0.056}}], "meta-GGAs": [{"method": "LAK", "program": "VASP 6.6.1", "notes": ["Its formation energy is from fcc Pt (space group Fm-3m, ferromagnetic in LAK, unlike the real metal) and Ge (space group Fd-3m)."], "values": {"formation energy": -0.413}, "minus_measured": {"formation energy": 0.057}, "volume_above_measured_percent": 6.6}, {"method": "MS2", "program": "VASP 6.6.1", "values": {"formation energy": -0.51}, "minus_measured": {"formation energy": -0.04}, "volume_above_measured_percent": -0.5}, {"method": "OFR2", "program": "VASP 6.6.1", "notes": ["In our tests this functional took one or more elements, which it isn't run on, to energies that seem too low by over 0.1 eV per atom. A compound could do the same."], "values": {"formation energy": -0.471}, "minus_measured": {"formation energy": -0.001}, "volume_above_measured_percent": 0.9}, {"method": "revTPSS", "program": "VASP 6.6.1", "notes": ["In our tests this functional took one or more elements, which it isn't run on, to energies that seem too low by over 0.1 eV per atom. A compound could do the same."], "values": {"formation energy": -0.489}, "minus_measured": {"formation energy": -0.019}, "volume_above_measured_percent": -0.1}, {"method": "r²SCAN", "program": "our DFT code", "values": {"formation energy": -0.471, "cohesive energy": 5.25}, "minus_measured": {"formation energy": -0.001, "cohesive energy": -0.08}, "volume_above_measured_percent": 2.1, "vCPU_hours": 0.27, "longest_run": "Our DFT code, r²SCAN single point (8 atoms, 648 k-points): 44 s on 4 vCPUs (Intel Xeon)"}, {"method": "r²SCAN", "program": "VASP 6.6.1", "values": {"formation energy": -0.476, "cohesive energy": 5.24}, "minus_measured": {"formation energy": -0.006, "cohesive energy": -0.09}, "volume_above_measured_percent": 2.2}, {"method": "r²SCAN", "program": "ABINIT 10.8.3", "values": {"formation energy": -0.469}, "minus_measured": {"formation energy": 0.001}, "volume_above_measured_percent": 2.7}, {"method": "r²SCAN+D3", "program": "our DFT code", "values": {"formation energy": -0.479}, "minus_measured": {"formation energy": -0.009}, "volume_above_measured_percent": 0.5, "vCPU_hours": 0.28, "longest_run": "Our DFT code, r²SCAN+D3 single point with band energies (8 atoms, 350 k-points, bands at 305 k-points): 31 s on 16 vCPUs (Intel Xeon)"}, {"method": "r²SCAN+D4", "program": "our DFT code", "values": {"formation energy": -0.476}, "minus_measured": {"formation energy": -0.006}, "volume_above_measured_percent": 1.1, "vCPU_hours": 0.2, "longest_run": "Our DFT code, r²SCAN+D4 single point (8 atoms, 672 k-points): 29 s on 4 vCPUs (Intel Xeon)"}, {"method": "r²SCAN+rVV10", "program": "our DFT code", "values": {"formation energy": -0.474, "cohesive energy": 5.57}, "minus_measured": {"formation energy": -0.004, "cohesive energy": 0.24}, "volume_above_measured_percent": 0.9, "vCPU_hours": 0.22, "longest_run": "Our DFT code, r²SCAN+rVV10 relaxation (8 atoms, 300 k-points, 6 steps): 19 s on 16 vCPUs (Intel Xeon)"}, {"method": "r²SCAN-L", "program": "VASP 6.6.1", "notes": ["In our tests this functional took one or more elements, which it isn't run on, to energies that seem too low by over 0.1 eV per atom. A compound could do the same."], "values": {"formation energy": -0.411}, "minus_measured": {"formation energy": 0.059}, "volume_above_measured_percent": 4.5}, {"method": "SCAN", "program": "VASP 6.6.1", "notes": ["Its formation energy is from fcc Pt (space group Fm-3m, ferromagnetic in SCAN, unlike the real metal) and Ge (space group Fd-3m)."], "values": {"formation energy": -0.608}, "minus_measured": {"formation energy": -0.138}, "volume_above_measured_percent": -0.3}, {"method": "r²SCAN+rVV10, corrected for spin–orbit coupling", "program": "our DFT code", "structure_from": "r²SCAN+rVV10", "spin_orbit_shift_from": {"formation energy": "r²SCAN+rVV10+SOC in our DFT code", "cohesive energy": "r²SCAN+rVV10+SOC in our DFT code"}, "values": {"formation energy": -0.442}, "minus_measured": {"formation energy": 0.028}, "vCPU_hours": 0.14, "longest_run": "Our DFT code, r²SCAN+rVV10+SOC single point with density of states (8 atoms, 160 k-points, 1,280-point k-mesh for the density of states): 32 s on 16 vCPUs (Intel Xeon)"}, {"method": "r²SCAN, corrected for spin–orbit coupling", "program": "our DFT code", "structure_from": "r²SCAN", "spin_orbit_shift_from": {"formation energy": "r²SCAN+SOC in our DFT code", "cohesive energy": "r²SCAN+SOC in our DFT code"}, "values": {"formation energy": -0.438}, "minus_measured": {"formation energy": 0.032}, "vCPU_hours": 0.11, "longest_run": "Our DFT code, r²SCAN+SOC single point with density of states (8 atoms, 160 k-points, 1,280-point k-mesh for the density of states): 25 s on 16 vCPUs (AMD EPYC)"}], "hybrid functionals": [{"method": "B3LYP", "program": "our DFT code", "values": {"formation energy": -0.478}, "minus_measured": {"formation energy": -0.008}, "volume_above_measured_percent": 7.8, "vCPU_hours": 4.2, "longest_run": "Our DFT code, B3LYP relaxation (8 atoms, 108 k-points, 9 steps): 8.9 min on 16 vCPUs (AMD EPYC)", "notes_on_the_results": {"notes": ["Its formation energy is from fcc Pt (space group Fm-3m, ferromagnetic in the lowest state that our search found in B3LYP, unlike the real metal) and Ge (space group Fd-3m)."]}}, {"method": "HSE06", "program": "our DFT code", "notes": ["Its formation energy is from fcc Pt (space group Fm-3m, ferromagnetic in the lowest state that our search found in HSE06, unlike the real metal; the moments lower it by about 40 meV per atom) and Ge (space group Fd-3m)."], "values": {"formation energy": -0.581}, "minus_measured": {"formation energy": -0.111}, "volume_above_measured_percent": 1.2, "vCPU_hours": 3.1, "longest_run": "Our DFT code, HSE06 single point (8 atoms, 108 k-points, spin-polarised): 5.6 min on 16 vCPUs (Intel Xeon)"}, {"method": "HSE06", "program": "VASP 6.6.1", "notes": ["Its formation energy is from fcc Pt (space group Fm-3m, ferromagnetic in the lowest state that our search found in HSE06, unlike the real metal; the moments lower it by about 40 meV per atom) and Ge (space group Fd-3m)."], "values": {"formation energy": -0.568}, "minus_measured": {"formation energy": -0.098}, "volume_above_measured_percent": 0.9}, {"method": "HSE06+D3", "program": "our DFT code", "values": {"formation energy": -0.607}, "minus_measured": {"formation energy": -0.137}, "volume_above_measured_percent": -3.0, "vCPU_hours": 3.6, "longest_run": "Our DFT code, HSE06+D3 relaxation (8 atoms, 108 k-points, 7 steps): 7.3 min on 16 vCPUs (Intel Xeon)", "notes_on_the_results": {"notes": ["Its formation energy is from fcc Pt (space group Fm-3m, ferromagnetic in the lowest state that our search found in HSE06+D3, unlike the real metal; the moments lower it by about 40 meV per atom) and Ge (space group Fd-3m)."]}}, {"method": "HSEsol", "program": "our DFT code", "values": {"formation energy": -0.605}, "minus_measured": {"formation energy": -0.135}, "volume_above_measured_percent": -1.3, "vCPU_hours": 4.1, "longest_run": "Our DFT code, HSEsol single point (8 atoms, 108 k-points, spin-polarised): 6.7 min on 16 vCPUs (Intel Xeon)", "notes_on_the_results": {"notes": ["Its formation energy is from fcc Pt (space group Fm-3m, ferromagnetic in the lowest state that our search found in HSEsol, unlike the real metal) and Ge (space group Fd-3m)."]}}, {"method": "PBE0", "program": "our DFT code", "values": {"formation energy": -0.589}, "minus_measured": {"formation energy": -0.119}, "volume_above_measured_percent": 1.1, "vCPU_hours": 3.0, "longest_run": "Our DFT code, PBE0 relaxation (8 atoms, 108 k-points, 6 steps): 4.7 min on 16 vCPUs (Intel Xeon)", "notes_on_the_results": {"notes": ["Its formation energy is from fcc Pt (space group Fm-3m, ferromagnetic in the lowest state that our search found in PBE0, unlike the real metal) and Ge (space group Fd-3m)."]}}, {"method": "r²SCANh", "program": "our DFT code", "values": {"formation energy": -0.524}, "minus_measured": {"formation energy": -0.054}, "volume_above_measured_percent": 1.1, "vCPU_hours": 3.3, "longest_run": "Our DFT code, r²SCANh relaxation (8 atoms, 108 k-points, 7 steps): 6.3 min on 16 vCPUs (Intel Xeon)", "notes_on_the_results": {"notes": ["Its formation energy is from fcc Pt (space group Fm-3m, ferromagnetic in the lowest state that our search found in r²SCANh, unlike the real metal) and Ge (space group Fd-3m)."]}}, {"method": "HSE06, corrected for spin–orbit coupling", "program": "our DFT code", "structure_from": "HSE06", "spin_orbit_shift_from": {"formation energy": "r²SCAN+SOC in our DFT code"}, "notes": ["Its formation energy is from fcc Pt (space group Fm-3m, ferromagnetic in the lowest state that our search found in HSE06, unlike the real metal; the moments lower it by about 40 meV per atom) and Ge (space group Fd-3m)."], "values": {"formation energy": -0.548}, "minus_measured": {"formation energy": -0.078}, "vCPU_hours": 0.098, "longest_run": "Our DFT code, r²SCAN+SOC single point with density of states (8 atoms, 160 k-points, 1,280-point k-mesh for the density of states): 22 s on 16 vCPUs (AMD EPYC)"}], "the RPA": [{"method": "RPA", "program": "VASP 6.6.1", "structure_from": "r²SCAN", "uncertainty_of_the_calculation": {"formation energy": 0.03, "cohesive energy": 0.14}, "notes": ["The RPA's orbitals, r²SCAN's and not PBEsol's, were chosen here partly because they matched measured energies and volumes slightly better, in tests that may have included this crystal."], "values": {"formation energy": -0.45, "cohesive energy": 5.17}, "minus_measured": {"formation energy": 0.02, "cohesive energy": -0.16}}]}, "without_a_value": [{"methods": ["AFQMC on cohesion, on r²SCAN in our DFT code"], "why": "Our set-up doesn't run it: As it's set up here, AFQMC walks closed shells at one k-point, so it takes only an insulator without moments, and this crystal isn't one."}, {"methods": ["diffusion Monte Carlo on cohesion, on r²SCAN in our DFT code"], "why": "Our set-up doesn't run it: As it's set up here, diffusion Monte Carlo takes only an insulator without moments, and this crystal isn't one."}]}